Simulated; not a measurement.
{"formula": "NaBr", "space_group": "Fm-3m", "property": "formation and cohesive energy", "units": {"formation energy": "eV per atom", "cohesive energy": "eV per atom"}, "notes": ["A measured enthalpy of formation is usually for about 298 K, and from the elements in their standard states. It includes zero-point motion and the heat that the compound and its elements take up from 0 K, which a calculated formation energy leaves out.", "The measured volume is a single paper's, mostly at room temperature, and other papers' can differ from it by 1 or 2%.", "The starting structure is a measured one from the Crystallography Open Database, with 2 atoms in the primitive cell.", "A method without structure_from relaxed the crystal itself. Its time sums all of its runs on this crystal, with any search of magnetic orders. A method with structure_from starts from that ground state, whose runs its time leaves out, and so does one with relaxed_again_from, which then relaxes the crystal by its own method. Runs on elements and free atoms, which many crystals share, are mostly left out too. Machines differ, so like runs' times can differ severalfold. K-points are counted before symmetry."], "measured": [{"quantity": "enthalpy of formation", "value": -1.871, "conditions": "taken here to be of the form with space group Fm-3m", "source": "quoted on the web site chemlab.truman.edu", "remark": "Measured enthalpies take bromine as liquid, and the calculation as solid."}, {"quantity": "cohesive energy", "value": 3.01, "conditions": "as an enthalpy, which we made from the first enthalpy of formation above and the elements' measured enthalpies of atomisation at 298 K", "source": "for the elements, Cox et al., CODATA Key Values for Thermodynamics, 1989", "remark": "Vibrations, and the free atoms' spin–orbit coupling, usually put such a value below the cohesive energy that is calculated without them, most of all with light or with heavy elements."}], "calculated": {"learned potentials": [{"method": "MACE-MPA-0 (a learned potential that was trained on PBE), at its own relaxed structure and not DFT's", "program": "UPET 0.3.1; MACE 0.3.16; ASE 3.30", "values": {"formation energy": -1.584}, "minus_measured": {"formation energy": 0.287}, "vCPU_hours": 0.21, "longest_run": "The learned potentials MACE-MPA-0, PET-MAD, PET-OMat and PET-OMATPES, relaxation in each (16 atoms): 46 s on 4 vCPUs (AMD EPYC)", "time_is_shared_with": ["PET-MAD", "PET-OMATPES", "PET-OMat"]}, {"method": "PET-MAD (a learned potential that was trained on r²SCAN), at its own relaxed structure and not DFT's", "program": "UPET 0.3.1; MACE 0.3.16; ASE 3.30", "values": {"formation energy": -1.809}, "minus_measured": {"formation energy": 0.062}, "vCPU_hours": 0.21, "longest_run": "The learned potentials MACE-MPA-0, PET-MAD, PET-OMat and PET-OMATPES, relaxation in each (16 atoms): 46 s on 4 vCPUs (AMD EPYC)", "time_is_shared_with": ["PET-OMATPES", "PET-OMat", "MACE-MPA-0"]}, {"method": "PET-OMat (a learned potential that was trained on PBE), at its own relaxed structure and not DFT's", "program": "UPET 0.3.1; MACE 0.3.16; ASE 3.30", "values": {"formation energy": -1.587}, "minus_measured": {"formation energy": 0.284}, "vCPU_hours": 0.21, "longest_run": "The learned potentials MACE-MPA-0, PET-MAD, PET-OMat and PET-OMATPES, relaxation in each (16 atoms): 46 s on 4 vCPUs (AMD EPYC)", "time_is_shared_with": ["PET-MAD", "PET-OMATPES", "MACE-MPA-0"]}, {"method": "PET-OMATPES (a learned potential that was trained on r²SCAN), at its own relaxed structure and not DFT's", "program": "UPET 0.3.1; MACE 0.3.16; ASE 3.30", "values": {"formation energy": -1.819}, "minus_measured": {"formation energy": 0.052}, "vCPU_hours": 0.21, "longest_run": "The learned potentials MACE-MPA-0, PET-MAD, PET-OMat and PET-OMATPES, relaxation in each (16 atoms): 46 s on 4 vCPUs (AMD EPYC)", "time_is_shared_with": ["PET-MAD", "PET-OMat", "MACE-MPA-0"]}], "the local density approximation": [{"method": "LDA", "program": "our DFT code", "notes": ["Its PAW files were made for PBE, and in tests two programs' LDA formation energies typically differed by 0.01 eV per atom, and by 0.02 in oxides."], "values": {"formation energy": -1.583}, "minus_measured": {"formation energy": 0.288}, "volume_above_measured_percent": -9.3, "vCPU_hours": 0.0067, "longest_run": "Our DFT code, LDA single point with band energies (2 atoms, 6×6×6 k-mesh, bands at 2 k-points): 2 s on 4 vCPUs (Intel Xeon)"}], "GGAs": [{"method": "AM05", "program": "VASP 6.6.1", "values": {"formation energy": -1.54}, "minus_measured": {"formation energy": 0.331}, "volume_above_measured_percent": 2.1}, {"method": "BLYP", "program": "our DFT code", "values": {"formation energy": -1.675}, "minus_measured": {"formation energy": 0.196}, "volume_above_measured_percent": 7.8, "vCPU_hours": 0.01, "longest_run": "Our DFT code, BLYP relaxation (2 atoms, 6×6×6 k-mesh, 5 steps): 4 s on 4 vCPUs (Intel Xeon)"}, {"method": "PBE", "program": "VASP 6.6.1", "values": {"formation energy": -1.583}, "minus_measured": {"formation energy": 0.288}, "volume_above_measured_percent": 3.1}, {"method": "PBE", "program": "our DFT code", "values": {"formation energy": -1.583}, "minus_measured": {"formation energy": 0.288}, "volume_above_measured_percent": 3.0, "vCPU_hours": 0.0089, "longest_run": "Our DFT code, PBE single point (2 atoms, 6×6×6 k-mesh, spin-polarised): 3 s on 4 vCPUs (Intel Xeon)"}, {"method": "PBEsol", "program": "our DFT code", "values": {"formation energy": -1.564}, "minus_measured": {"formation energy": 0.307}, "volume_above_measured_percent": -2.3, "vCPU_hours": 0.0067, "longest_run": "Our DFT code, PBEsol relaxation (2 atoms, 6×6×6 k-mesh, 4 steps): 2 s on 4 vCPUs (Intel Xeon)"}, {"method": "PBEsol", "program": "VASP 6.6.1", "values": {"formation energy": -1.564}, "minus_measured": {"formation energy": 0.307}, "volume_above_measured_percent": -2.1}, {"method": "revPBE", "program": "our DFT code", "values": {"formation energy": -1.569}, "minus_measured": {"formation energy": 0.302}, "volume_above_measured_percent": 10.4, "vCPU_hours": 0.01, "longest_run": "Our DFT code, revPBE relaxation (2 atoms, 6×6×6 k-mesh, 5 steps): 4 s on 4 vCPUs (Intel Xeon)"}, {"method": "RPBE", "program": "our DFT code", "values": {"formation energy": -1.566}, "minus_measured": {"formation energy": 0.305}, "volume_above_measured_percent": 11.3, "vCPU_hours": 0.0078, "longest_run": "Our DFT code, RPBE relaxation (2 atoms, 6×6×6 k-mesh, 5 steps): 2 s on 4 vCPUs (Intel Xeon)"}], "GGAs with dispersion forces": [{"method": "BEEF-vdW", "program": "VASP 6.6.1", "values": {"formation energy": -1.641}, "minus_measured": {"formation energy": 0.23}, "volume_above_measured_percent": 3.6}, {"method": "optB86b-vdW", "program": "VASP 6.6.1", "values": {"formation energy": -1.634}, "minus_measured": {"formation energy": 0.237}, "volume_above_measured_percent": -1.4}, {"method": "optB88-vdW", "program": "VASP 6.6.1", "values": {"formation energy": -1.681}, "minus_measured": {"formation energy": 0.19}, "volume_above_measured_percent": -1.5}, {"method": "PBE+D3", "program": "our DFT code", "values": {"formation energy": -1.631}, "minus_measured": {"formation energy": 0.24}, "volume_above_measured_percent": -3.8, "vCPU_hours": 0.011, "longest_run": "Our DFT code, PBE+D3 relaxation (2 atoms, 6×6×6 k-mesh, 4 steps): 4 s on 4 vCPUs (Intel Xeon)"}, {"method": "rev-vdW-DF2", "program": "VASP 6.6.1", "values": {"formation energy": -1.622}, "minus_measured": {"formation energy": 0.249}, "volume_above_measured_percent": -1.1}, {"method": "revPBE+D3", "program": "our DFT code", "values": {"formation energy": -1.672}, "minus_measured": {"formation energy": 0.199}, "volume_above_measured_percent": -4.0, "vCPU_hours": 0.0089, "longest_run": "Our DFT code, revPBE+D3 single point (2 atoms, 9×9×9 k-mesh): 2 s on 4 vCPUs (Intel Xeon)"}, {"method": "rVV10", "program": "VASP 6.6.1", "values": {"formation energy": -1.622}, "minus_measured": {"formation energy": 0.249}, "volume_above_measured_percent": -1.4}, {"method": "vdW-DF-cx", "program": "VASP 6.6.1", "values": {"formation energy": -1.617}, "minus_measured": {"formation energy": 0.254}, "volume_above_measured_percent": 0.4}, {"method": "vdW-DF2", "program": "VASP 6.6.1", "values": {"formation energy": -1.722}, "minus_measured": {"formation energy": 0.149}, "volume_above_measured_percent": 3.6}, {"method": "vdW-DF3-opt2", "program": "VASP 6.6.1", "values": {"formation energy": -1.615}, "minus_measured": {"formation energy": 0.256}, "volume_above_measured_percent": -2.6}, {"method": "BEEF-vdW, with its ensemble's spread", "program": "VASP 6.6.1", "relaxed_again_from": "r²SCAN+rVV10", "uncertainty_of_the_calculation": {"formation energy": 0.16}, "values": {"formation energy": -1.641}, "minus_measured": {"formation energy": 0.23}}], "meta-GGAs": [{"method": "LAK", "program": "VASP 6.6.1", "values": {"formation energy": -1.807}, "minus_measured": {"formation energy": 0.064}, "volume_above_measured_percent": -3.2}, {"method": "MS2", "program": "VASP 6.6.1", "values": {"formation energy": -1.665}, "minus_measured": {"formation energy": 0.206}, "volume_above_measured_percent": -2.7}, {"method": "OFR2", "program": "VASP 6.6.1", "notes": ["In our tests this functional took one or more elements, which it isn't run on, to energies that seem too low by over 0.1 eV per atom. A compound could do the same."], "values": {"formation energy": -1.636}, "minus_measured": {"formation energy": 0.235}, "volume_above_measured_percent": -5.4}, {"method": "revTPSS", "program": "VASP 6.6.1", "notes": ["In our tests this functional took one or more elements, which it isn't run on, to energies that seem too low by over 0.1 eV per atom. A compound could do the same."], "values": {"formation energy": -1.66}, "minus_measured": {"formation energy": 0.211}, "volume_above_measured_percent": 1.1}, {"method": "r²SCAN", "program": "our DFT code", "values": {"formation energy": -1.807, "cohesive energy": 3.01}, "minus_measured": {"formation energy": 0.064, "cohesive energy": 0.0}, "volume_above_measured_percent": -1.2, "vCPU_hours": 0.0089, "longest_run": "Our DFT code, r²SCAN single point (2 atoms, 6×6×6 k-mesh, spin-polarised): 3 s on 4 vCPUs (Intel Xeon Platinum 8488C)"}, {"method": "r²SCAN", "program": "VASP 6.6.1", "values": {"formation energy": -1.817, "cohesive energy": 3.02}, "minus_measured": {"formation energy": 0.054, "cohesive energy": 0.01}, "volume_above_measured_percent": -2.1}, {"method": "r²SCAN", "program": "ABINIT 10.8.3", "values": {"formation energy": -1.804}, "minus_measured": {"formation energy": 0.067}, "volume_above_measured_percent": -1.1}, {"method": "r²SCAN+D3", "program": "our DFT code", "values": {"formation energy": -1.829}, "minus_measured": {"formation energy": 0.042}, "volume_above_measured_percent": -4.3, "vCPU_hours": 0.0089, "longest_run": "Our DFT code, r²SCAN+D3 single point (2 atoms, 6×6×6 k-mesh, spin-polarised): 2 s on 4 vCPUs (Intel Xeon)"}, {"method": "r²SCAN+D4", "program": "our DFT code", "values": {"formation energy": -1.805}, "minus_measured": {"formation energy": 0.066}, "volume_above_measured_percent": -2.5, "vCPU_hours": 0.0089, "longest_run": "Our DFT code, r²SCAN+D4 single point (2 atoms, 6×6×6 k-mesh, spin-polarised): 2 s on 4 vCPUs (Intel Xeon)"}, {"method": "r²SCAN+rVV10", "program": "our DFT code", "values": {"formation energy": -1.8, "cohesive energy": 3.11}, "minus_measured": {"formation energy": 0.071, "cohesive energy": 0.1}, "volume_above_measured_percent": -3.8, "vCPU_hours": 0.017, "longest_run": "Our DFT code, r²SCAN+rVV10 single point (2 atoms, 6×6×6 k-mesh, spin-polarised): 4 s on 4 vCPUs (Intel Xeon)"}, {"method": "r²SCAN-L", "program": "VASP 6.6.1", "notes": ["In our tests this functional took one or more elements, which it isn't run on, to energies that seem too low by over 0.1 eV per atom. A compound could do the same."], "values": {"formation energy": -1.745}, "minus_measured": {"formation energy": 0.126}, "volume_above_measured_percent": -3.2}, {"method": "SCAN", "program": "VASP 6.6.1", "values": {"formation energy": -1.793}, "minus_measured": {"formation energy": 0.078}, "volume_above_measured_percent": -3.2}], "hybrid functionals": [{"method": "B3LYP", "program": "our DFT code", "values": {"formation energy": -1.8}, "minus_measured": {"formation energy": 0.071}, "volume_above_measured_percent": 4.1, "vCPU_hours": 0.042, "longest_run": "Our DFT code, B3LYP relaxation (2 atoms, 4×4×4 k-mesh, 4 steps): 4 s on 16 vCPUs (Intel Xeon)"}, {"method": "HSE06", "program": "our DFT code", "values": {"formation energy": -1.714}, "minus_measured": {"formation energy": 0.157}, "volume_above_measured_percent": 1.0, "vCPU_hours": 0.11, "longest_run": "Our DFT code, HSE06 relaxation (2 atoms, 4×4×4 k-mesh, 4 steps): 20 s on 16 vCPUs (Intel Xeon)"}, {"method": "HSE06", "program": "VASP 6.6.1", "values": {"formation energy": -1.715}, "minus_measured": {"formation energy": 0.156}, "volume_above_measured_percent": 1.8}, {"method": "HSE06+D3", "program": "our DFT code", "values": {"formation energy": -1.783}, "minus_measured": {"formation energy": 0.088}, "volume_above_measured_percent": -7.0, "vCPU_hours": 0.054, "longest_run": "Our DFT code, r²SCAN+rVV10 single point (2 atoms, 6×6×6 k-mesh, spin-polarised): 4 s on 4 vCPUs (Intel Xeon)"}, {"method": "HSEsol", "program": "our DFT code", "values": {"formation energy": -1.716}, "minus_measured": {"formation energy": 0.155}, "volume_above_measured_percent": -2.9, "vCPU_hours": 0.12, "longest_run": "Our DFT code, HSEsol relaxation (2 atoms, 4×4×4 k-mesh, 4 steps): 23 s on 16 vCPUs (Intel Xeon)"}, {"method": "PBE0", "program": "our DFT code", "values": {"formation energy": -1.726}, "minus_measured": {"formation energy": 0.145}, "volume_above_measured_percent": 0.8, "vCPU_hours": 0.11, "longest_run": "Our DFT code, PBE0 relaxation (2 atoms, 4×4×4 k-mesh, 4 steps): 20 s on 16 vCPUs (Intel Xeon)"}, {"method": "r²SCAN0", "program": "our DFT code", "values": {"formation energy": -1.87}, "minus_measured": {"formation energy": 0.001}, "volume_above_measured_percent": -1.7, "vCPU_hours": 0.13, "longest_run": "Our DFT code, r²SCAN0 relaxation (2 atoms, 4×4×4 k-mesh, 3 steps): 24 s on 16 vCPUs (Intel Xeon)"}, {"method": "r²SCANh", "program": "our DFT code", "values": {"formation energy": -1.835}, "minus_measured": {"formation energy": 0.036}, "volume_above_measured_percent": -1.2, "vCPU_hours": 0.054, "longest_run": "Our DFT code, r²SCANh relaxation (2 atoms, 4×4×4 k-mesh, 2 steps): 7 s on 16 vCPUs (Intel Xeon)"}], "the RPA": [{"method": "RPA", "program": "VASP 6.6.1", "structure_from": "r²SCAN+rVV10", "uncertainty_of_the_calculation": {"formation energy": 0.03, "cohesive energy": 0.05}, "notes": ["The RPA's orbitals, r²SCAN's and not PBEsol's, were chosen here partly because they matched measured energies and volumes slightly better, in tests that may have included this crystal.", "In our tests on seven salts of Na, the RPA's formation energies on r²SCAN's orbitals were lower in VASP than in a second program, by 0.02 to 0.04 eV per atom."], "values": {"formation energy": -1.88, "cohesive energy": 2.97}, "minus_measured": {"formation energy": -0.01, "cohesive energy": -0.04}}], "quantum Monte Carlo and coupled clusters": [{"method": "AFQMC", "program": "Our DFT code; VASP 6.6.1", "structure_from": "r²SCAN+rVV10", "uncertainty_of_the_calculation": {"cohesive energy": 0.06}, "notes": ["Our DFT code calculated the energy by auxiliary-field quantum Monte Carlo (AFQMC) for the structure that r²SCAN+rVV10 relaxed, in a supercell of 8 atoms at one k-point, with a basis made from PBEsol's orbitals. VASP carried it to the infinite crystal by the random-phase approximation (RPA) on Hartree–Fock orbitals."], "values": {"cohesive energy": 3.1}, "minus_measured": {"cohesive energy": 0.09}}, {"method": "diffusion Monte Carlo", "program": "QMCPACK 4.4.0; Quantum ESPRESSO 7.5", "structure_from": "r²SCAN+rVV10", "uncertainty_of_the_calculation": {"cohesive energy": 0.07}, "notes": ["Spin–orbit coupling, which is left out, lowers the free atoms by about 0.08 eV per atom, by measured or calculated levels, so the cohesive energy of NaBr is too high by up to about that much, here and in a functional alike."], "values": {"cohesive energy": 3.09}, "minus_measured": {"cohesive energy": 0.08}}]}}